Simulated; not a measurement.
{"formula": "La2O3", "space_group": "P-3m1", "property": "heat capacity and entropy", "units": {"heat capacity": "J/(K·mol of atoms)", "standard entropy": "J/(K·mol of atoms)"}, "notes": ["A measured heat capacity is at constant pressure, and so tends to lie above one at constant volume. It also includes any share of the spins and of the conduction electrons.", "A measured entropy includes any share of the spins and of the conduction electrons, and what expansion adds, which a value at a fixed volume leaves out.", "The starting structure is a calculated one from the Materials Project, with 5 atoms in the primitive cell.", "A method without structure_from relaxed the crystal itself. Its time sums all of its runs on this crystal, with any search of magnetic orders. A method with structure_from starts from that ground state, whose runs its time leaves out, and so does one with relaxed_again_from, which then relaxes the crystal by its own method. Runs on elements and free atoms, which many crystals share, are mostly left out too. Machines differ, so like runs' times can differ severalfold. K-points are counted before symmetry."], "measured": [{"quantity": "heat capacity", "value": 21.76, "conditions": "at 298 K", "source": "quoted by the CRC Handbook of Chemistry and Physics, 2000"}, {"quantity": "standard entropy", "value": 25.46, "conditions": "at 298 K, by adiabatic calorimetry", "source": "quoted by Zhang, thesis, 2016"}], "calculated": {"learned potentials": [{"method": "PET-MAD, quasi-harmonic to first order, at constant pressure, on a structure that the potential relaxed and DFT didn't, at 300 K", "program": "the learned potential PET-MAD", "relaxed_again_from": "r²SCAN", "calculation": "quasi-harmonic phonons in a learned potential", "values": {"heat capacity": 22.5}, "minus_measured": {"heat capacity": 0.7}, "vCPU_hours": 0.074, "longest_run": "The learned potential PET-MAD, relaxation, and quasi-harmonic phonons in supercells (5-atom unit cell): 53 s on 4 vCPUs (AMD EPYC)"}, {"method": "PET-OMat, quasi-harmonic to first order, at constant pressure, on a structure that the potential relaxed and DFT didn't, at 300 K", "program": "the learned potential PET-OMat", "relaxed_again_from": "r²SCAN", "calculation": "quasi-harmonic phonons in a learned potential", "values": {"heat capacity": 22.5}, "minus_measured": {"heat capacity": 0.7}, "vCPU_hours": 0.053, "longest_run": "The learned potential PET-OMat, relaxation, and quasi-harmonic phonons in supercells (5-atom unit cell): 37 s on 4 vCPUs (AMD EPYC)"}], "GGAs": [{"method": "PBEsol, quasi-harmonic to first order, at constant pressure, with the electrons' part, if any, at 300 K, on the crystal relaxed again in that", "program": "The DFT code; the learned potential PET-MAD; the learned potential PET-OMat", "relaxed_again_from": "r²SCAN", "calculation": "quasi-harmonic phonons", "notes": ["Learned potentials only chose its wavevectors and screened its stability."], "values": {"heat capacity": 22.2}, "minus_measured": {"heat capacity": 0.4}, "vCPU_hours": 0.91, "longest_run": "PBEsol single point (20 atoms, 36 k-points): 50 s on 4 vCPUs (Intel Xeon)"}], "meta-GGAs": [{"method": "r²SCAN, quasi-harmonic to first order, at constant pressure, with the electrons' part, if any, at 300 K", "program": "The DFT code; the learned potential PET-MAD; the learned potential PET-OMat", "structure_from": "r²SCAN", "calculation": "quasi-harmonic phonons", "notes": ["Learned potentials only chose its wavevectors and screened its stability."], "values": {"heat capacity": 22.2}, "minus_measured": {"heat capacity": 0.4}, "vCPU_hours": 1.0, "longest_run": "r²SCAN single point (20 atoms, 36 k-points): 59 s on 4 vCPUs (Intel Xeon)"}]}, "without_a_value": [{"methods": ["quasi-harmonic phonons in a learned potential (potential: PET-OMAD), on r²SCAN"]}]}